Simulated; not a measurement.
{"formula": "Ca3Fe2Si3O12", "space_group": "Ia-3d", "property": "thermal expansion", "units": {"linear thermal expansion": "10⁻⁶/K"}, "notes": ["The starting structure is a measured one from the Crystallography Open Database, with 80 atoms in the primitive cell.", "The ground states with a U are in r²SCAN+U (U = 2.5 eV on Fe).", "Each ground state has the lowest of a few collinear magnetic orders, which needn't be the real crystal's.", "A method without structure_from relaxed the crystal itself. Its time sums all of its runs on this crystal, with any search of magnetic orders. A method with structure_from starts from that ground state, whose runs its time leaves out, and so does one with relaxed_again_from, which then relaxes the crystal by its own method. Runs on elements and free atoms, which many crystals share, are mostly left out too. Machines differ, so like runs' times can differ severalfold. K-points are counted before symmetry."], "measured": [{"quantity": "linear thermal expansion", "value": 6.87, "conditions": "at room temperature", "source": "quoted by Jiang et al., Journal of Physics: Condensed Matter, 2004"}], "calculated": {"learned potentials": [{"method": "PET-OMat, quasi-harmonic to first order, on a structure that the potential relaxed and DFT didn't, at 300 K", "program": "the learned potential PET-OMat", "relaxed_again_from": "r²SCAN+U", "calculation": "quasi-harmonic phonons in a learned potential", "notes": ["This first-order formula was chosen here over the full quasi-harmonic one because it matched measured expansions better, and this crystal may have been among those compared."], "values": {"linear thermal expansion": 9.09}, "minus_measured": {"linear thermal expansion": 2.22}, "vCPU_hours": 0.54, "longest_run": "The learned potential PET-OMat, relaxation, and quasi-harmonic phonons in supercells (80-atom unit cell): 1.9 min on 16 vCPUs (Intel Xeon)"}], "GGAs": [{"method": "PBEsol, quasi-harmonic to first order, at 300 K, on the crystal relaxed again in that", "program": "The DFT code; the learned potential PET-OMat", "relaxed_again_from": "r²SCAN+U", "calculation": "quasi-harmonic phonons", "magnetic_order_of_its_ground_state": "antiferromagnetic", "notes": ["Learned potentials only chose its wavevectors and screened its stability.", "This first-order formula was chosen here over the full quasi-harmonic one because it matched measured expansions better, and this crystal may have been among those compared."], "values": {"linear thermal expansion": 8.88}, "minus_measured": {"linear thermal expansion": 2.01}, "vCPU_hours": 77, "longest_run": "PBEsol single point (160 atoms, 36 k-points, spin-polarised): 25 min on 16 vCPUs (Intel Xeon)"}], "functionals with a Hubbard U": [{"method": "r²SCAN+U, quasi-harmonic to first order, at 300 K", "program": "The DFT code; the learned potential PET-OMat", "structure_from": "r²SCAN+U", "calculation": "quasi-harmonic phonons", "magnetic_order_of_its_ground_state": "antiferromagnetic", "notes": ["Learned potentials only chose its wavevectors and screened its stability.", "This first-order formula was chosen here over the full quasi-harmonic one because it matched measured expansions better, and this crystal may have been among those compared."], "values": {"linear thermal expansion": 7.63}, "minus_measured": {"linear thermal expansion": 0.76}, "vCPU_hours": 42, "longest_run": "r²SCAN+U single point (160 atoms, 12 k-points, spin-polarised): 8.3 min on 16 vCPUs (AMD EPYC)"}]}, "without_a_value": [{"methods": ["quasi-harmonic phonons in a learned potential (potential: PET-MAD)"], "why": "Our set-up doesn't run it: PET-MAD learned from calculations without spin."}, {"methods": ["quasi-harmonic phonons in a learned potential (potential: PET-OMAD)"], "why": "Our set-up doesn't run it: PET-OMAD learned from calculations without spin."}]}